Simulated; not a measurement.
{"formula": "CaMoO4", "space_group": "I4_1/a", "property": "heat capacity and entropy", "units": {"heat capacity": "J/(K·mol of atoms)", "standard entropy": "J/(K·mol of atoms)"}, "notes": ["A measured heat capacity is at constant pressure, and so tends to lie above one at constant volume. It also includes any share of the spins and of the conduction electrons.", "A measured entropy includes any share of the spins and of the conduction electrons, and what expansion adds, which a value at a fixed volume leaves out.", "The starting structure is a measured one from the Crystallography Open Database, with 12 atoms in the primitive cell.", "A method without structure_from relaxed the crystal itself. Its time sums all of its runs on this crystal, with any search of magnetic orders. A method with structure_from starts from that ground state, whose runs its time leaves out, and so does one with relaxed_again_from, which then relaxes the crystal by its own method. Runs on elements and free atoms, which many crystals share, are mostly left out too. Machines differ, so like runs' times can differ severalfold. K-points are counted before symmetry."], "measured": [{"quantity": "heat capacity", "value": 19.05, "conditions": "at 298.15 K, by low-temperature calorimetry", "source": "quoted by Gamsjäger and Wiessner, Monatshefte für Chemie, 2018"}, {"quantity": "standard entropy", "value": 20.37, "conditions": "at 298.15 K, by low-temperature calorimetry", "source": "quoted by Gamsjäger and Wiessner, Monatshefte für Chemie, 2018"}], "calculated": {"learned potentials": [{"method": "PET-MAD", "program": "the learned potential PET-MAD", "relaxed_again_from": "r²SCAN", "calculation": "harmonic phonons in a learned potential", "qualified_as": {"heat capacity": "harmonic, at constant volume, on a structure that the potential relaxed and DFT didn't, at 298 K", "standard entropy": "harmonic, on a structure that the potential relaxed and DFT didn't, at 298 K"}, "values": {"heat capacity": 19.0, "standard entropy": 20.8}, "minus_measured": {"heat capacity": -0.1, "standard entropy": 0.4}, "vCPU_hours": 0.048, "longest_run": "phonopy, phonon spectrum and thermal properties from given force constants (12 atoms): 2 s on 4 vCPUs (AMD EPYC)"}, {"method": "PET-MAD, quasi-harmonic to first order, at constant pressure, on a structure that the potential relaxed and DFT didn't, at 300 K", "program": "the learned potential PET-MAD", "relaxed_again_from": "r²SCAN", "calculation": "quasi-harmonic phonons in a learned potential", "values": {"heat capacity": 19.3}, "minus_measured": {"heat capacity": 0.2}, "vCPU_hours": 0.12, "longest_run": "The learned potential PET-MAD, relaxation, and quasi-harmonic phonons in supercells (12-atom unit cell): 99 s on 4 vCPUs (Intel Xeon)"}, {"method": "PET-OMAD", "program": "the learned potential PET-OMAD", "relaxed_again_from": "r²SCAN", "calculation": "harmonic phonons in a learned potential", "qualified_as": {"heat capacity": "harmonic, at constant volume, on a structure that the potential relaxed and DFT didn't, at 298 K", "standard entropy": "harmonic, on a structure that the potential relaxed and DFT didn't, at 298 K"}, "values": {"heat capacity": 19.0, "standard entropy": 21.2}, "minus_measured": {"heat capacity": -0.1, "standard entropy": 0.8}, "vCPU_hours": 0.041, "longest_run": "phonopy, phonon dispersion from given force constants (12 atoms): 2 s on 4 vCPUs (AMD EPYC)"}, {"method": "PET-OMAD, quasi-harmonic to first order, at constant pressure, on a structure that the potential relaxed and DFT didn't, at 300 K", "program": "the learned potential PET-OMAD", "relaxed_again_from": "r²SCAN", "calculation": "quasi-harmonic phonons in a learned potential", "values": {"heat capacity": 19.5}, "minus_measured": {"heat capacity": 0.4}, "vCPU_hours": 0.11, "longest_run": "The learned potential PET-OMAD, relaxation, and quasi-harmonic phonons in supercells (12-atom unit cell): 94 s on 4 vCPUs (AMD EPYC)"}, {"method": "PET-OMat", "program": "the learned potential PET-OMat", "relaxed_again_from": "r²SCAN", "calculation": "harmonic phonons in a learned potential", "qualified_as": {"heat capacity": "harmonic, at constant volume, on a structure that the potential relaxed and DFT didn't, at 298 K", "standard entropy": "harmonic, on a structure that the potential relaxed and DFT didn't, at 298 K"}, "values": {"heat capacity": 19.3, "standard entropy": 21.9}, "minus_measured": {"heat capacity": 0.2, "standard entropy": 1.5}, "vCPU_hours": 0.041, "longest_run": "phonopy, phonon spectrum and thermal properties from given force constants (12 atoms): 2 s on 4 vCPUs (AMD EPYC)"}, {"method": "PET-OMat, quasi-harmonic to first order, at constant pressure, on a structure that the potential relaxed and DFT didn't, at 300 K", "program": "the learned potential PET-OMat", "relaxed_again_from": "r²SCAN", "calculation": "quasi-harmonic phonons in a learned potential", "values": {"heat capacity": 19.8}, "minus_measured": {"heat capacity": 0.8}, "vCPU_hours": 0.088, "longest_run": "The learned potential PET-OMat, relaxation, and quasi-harmonic phonons in supercells (12-atom unit cell): 69 s on 4 vCPUs (Intel Xeon)"}], "GGAs": [{"method": "PBEsol", "program": "dft", "relaxed_again_from": "r²SCAN", "calculation": "harmonic phonons", "qualified_as": {"heat capacity": "harmonic, at constant volume, at 298 K, on the crystal relaxed again in that", "standard entropy": "harmonic, at 298 K, on the crystal relaxed again in that"}, "values": {"heat capacity": 18.9, "standard entropy": 20.8}, "minus_measured": {"heat capacity": -0.2, "standard entropy": 0.4}, "vCPU_hours": 1.4, "longest_run": "PBEsol single point (24 atoms, 64 k-points): 64 s on 4 vCPUs (Intel Xeon)"}, {"method": "PBEsol, quasi-harmonic to first order, at constant pressure, with the electrons' part, if any, at 300 K, on the crystal relaxed again in that", "program": "The DFT code; the learned potential PET-OMAD; the learned potential PET-MAD; the learned potential PET-OMat", "relaxed_again_from": "r²SCAN", "calculation": "quasi-harmonic phonons", "notes": ["Learned potentials only chose its wavevectors and screened its stability."], "caution": "Some of these results are doubtful; see the notes after them.", "values": {"heat capacity": 19.3}, "minus_measured": {"heat capacity": 0.2}, "vCPU_hours": 3.6, "longest_run": "PBEsol single point (24 atoms, 50 k-points): 41 s on 4 vCPUs (Intel Xeon)", "notes_on_the_results": {"notes": ["At 100 K these wavevectors give 7.3, which may be far off, since they stand poorly for the lowest modes."]}}], "meta-GGAs": [{"method": "r²SCAN", "program": "dft", "structure_from": "r²SCAN", "calculation": "harmonic phonons", "qualified_as": {"heat capacity": "harmonic, at constant volume, at 298 K", "standard entropy": "harmonic, at 298 K"}, "values": {"heat capacity": 18.7, "standard entropy": 20.1}, "minus_measured": {"heat capacity": -0.4, "standard entropy": -0.3}, "vCPU_hours": 3.2, "longest_run": "r²SCAN single point (24 atoms, 36 k-points): 2.0 min on 4 vCPUs (Intel Xeon)"}, {"method": "r²SCAN, quasi-harmonic to first order, at constant pressure, with the electrons' part, if any, at 300 K", "program": "The DFT code; the learned potential PET-OMAD; the learned potential PET-MAD; the learned potential PET-OMat", "structure_from": "r²SCAN", "calculation": "quasi-harmonic phonons", "notes": ["Learned potentials only chose its wavevectors and screened its stability."], "caution": "Some of these results are doubtful; see the notes after them.", "values": {"heat capacity": 19.1}, "minus_measured": {"heat capacity": 0.1}, "vCPU_hours": 6.1, "longest_run": "r²SCAN single point (24 atoms, 32 k-points): 99 s on 4 vCPUs (Intel Xeon)", "notes_on_the_results": {"notes": ["At 100 K these wavevectors give 6.7, which may be far off, since they stand poorly for the lowest modes."]}}]}}